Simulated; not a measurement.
{"formula": "SeO2", "space_group": "P4_2/mbc", "property": "formation and cohesive energy", "units": {"formation energy": "eV per atom", "cohesive energy": "eV per atom"}, "notes": ["A measured enthalpy of formation is usually for about 298 K, and from the elements in their standard states. It includes zero-point motion and the heat that the compound and its elements take up from 0 K, which a calculated formation energy leaves out.", "The measured volume is a single paper's, mostly at room temperature, and other papers' can differ from it by 1 or 2%.", "The starting structure is a measured one from the Crystallography Open Database, with 24 atoms in the primitive cell.", "A method without structure_from relaxed the crystal itself. Its time sums all of its runs on this crystal, with any search of magnetic orders. A method with structure_from starts from that ground state, whose runs its time leaves out, and so does one with relaxed_again_from, which then relaxes the crystal by its own method. Runs on elements and free atoms, which many crystals share, are mostly left out too. Machines differ, so like runs' times can differ severalfold. K-points are counted before symmetry."], "measured": [{"quantity": "enthalpy of formation", "value": -0.778, "conditions": "at room temperature, taken here to be of the form with space group P4_2/mbc", "source": "quoted by Friedrich et al., arXiv:1811.08952, 2018"}, {"quantity": "cohesive energy", "value": 3.32, "conditions": "as an enthalpy, which we made from the first enthalpy of formation above and the elements' measured enthalpies of atomisation at 298 K", "source": "for the elements, Grønvold et al., The Actinide Chalcogenides, 1984, as quoted by Chandrasekharaiah and Margrave, J. Phys. Chem. Ref. Data 23, 499, 1994; Cox et al., CODATA Key Values for Thermodynamics, 1989", "remark": "Vibrations, and the free atoms' spin–orbit coupling, usually put such a value below the cohesive energy that is calculated without them, most of all with light or with heavy elements."}], "calculated": {"learned potentials": [{"method": "MACE-MPA-0 (a learned potential that was trained on PBE), at its own relaxed structure and not DFT's", "program": "UPET 0.3.1; MACE 0.3.16; ASE 3.30", "values": {"formation energy": -0.64}, "minus_measured": {"formation energy": 0.138}, "vCPU_hours": 0.71, "longest_run": "The learned potentials MACE-MPA-0, PET-MAD, PET-OMat and PET-OMATPES, relaxation in each (36 atoms): 97 s on 4 vCPUs (AMD EPYC)", "time_is_shared_with": ["PET-MAD", "PET-OMATPES", "PET-OMat"]}, {"method": "PET-MAD (a learned potential that was trained on r²SCAN), at its own relaxed structure and not DFT's", "program": "UPET 0.3.1; MACE 0.3.16; ASE 3.30", "values": {"formation energy": -0.697}, "minus_measured": {"formation energy": 0.081}, "vCPU_hours": 0.71, "longest_run": "The learned potentials MACE-MPA-0, PET-MAD, PET-OMat and PET-OMATPES, relaxation in each (36 atoms): 97 s on 4 vCPUs (AMD EPYC)", "time_is_shared_with": ["PET-OMATPES", "PET-OMat", "MACE-MPA-0"]}, {"method": "PET-OMat (a learned potential that was trained on PBE), at its own relaxed structure and not DFT's", "program": "UPET 0.3.1; MACE 0.3.16; ASE 3.30", "values": {"formation energy": -0.684}, "minus_measured": {"formation energy": 0.094}, "vCPU_hours": 0.71, "longest_run": "The learned potentials MACE-MPA-0, PET-MAD, PET-OMat and PET-OMATPES, relaxation in each (36 atoms): 97 s on 4 vCPUs (AMD EPYC)", "time_is_shared_with": ["PET-MAD", "PET-OMATPES", "MACE-MPA-0"]}, {"method": "PET-OMATPES (a learned potential that was trained on r²SCAN), at its own relaxed structure and not DFT's", "program": "UPET 0.3.1; MACE 0.3.16; ASE 3.30", "values": {"formation energy": -0.69}, "minus_measured": {"formation energy": 0.088}, "vCPU_hours": 0.71, "longest_run": "The learned potentials MACE-MPA-0, PET-MAD, PET-OMat and PET-OMATPES, relaxation in each (36 atoms): 97 s on 4 vCPUs (AMD EPYC)", "time_is_shared_with": ["PET-MAD", "PET-OMat", "MACE-MPA-0"]}], "the local density approximation": [{"method": "LDA", "program": "our DFT code", "notes": ["Its PAW files were made for PBE, and in tests two programs' LDA formation energies typically differed by 0.01 eV per atom, and by 0.02 in oxides."], "values": {"formation energy": -0.949}, "minus_measured": {"formation energy": -0.171}, "volume_above_measured_percent": -8.2, "vCPU_hours": 0.15, "longest_run": "Our DFT code, LDA relaxation (24 atoms, 24 k-points, 10 steps): 23 s on 4 vCPUs (AMD EPYC)"}], "GGAs": [{"method": "BLYP", "program": "our DFT code", "caution": "Some of these results are doubtful; see the notes after them.", "values": {"formation energy": -0.625}, "minus_measured": {"formation energy": 0.153}, "volume_above_measured_percent": 24.6, "vCPU_hours": 0.13, "longest_run": "Our DFT code, BLYP relaxation (24 atoms, 24 k-points, 10 steps): 28 s on 4 vCPUs (AMD EPYC)", "notes_on_the_results": {"notes": ["Its layers, chains or molecules are all but unbound in this functional, so its volume probably depends on where the relaxation stopped."]}}, {"method": "PBE", "program": "VASP 6.6.1", "values": {"formation energy": -0.675}, "minus_measured": {"formation energy": 0.103}, "volume_above_measured_percent": 13.6}, {"method": "PBE", "program": "our DFT code", "values": {"formation energy": -0.683}, "minus_measured": {"formation energy": 0.095}, "volume_above_measured_percent": 13.6, "vCPU_hours": 0.11, "longest_run": "Our DFT code, PBE relaxation (24 atoms, 24 k-points, 10 steps): 30 s on 4 vCPUs (AMD EPYC)"}, {"method": "PBEsol", "program": "our DFT code", "values": {"formation energy": -0.754}, "minus_measured": {"formation energy": 0.024}, "volume_above_measured_percent": 0.2, "vCPU_hours": 0.11, "longest_run": "Our DFT code, PBEsol single point with band energies (24 atoms, 24 k-points, bands at 38 k-points): 24 s on 4 vCPUs (AMD EPYC)"}, {"method": "PBEsol", "program": "VASP 6.6.1", "values": {"formation energy": -0.748}, "minus_measured": {"formation energy": 0.03}, "volume_above_measured_percent": 0.2}, {"method": "revPBE", "program": "our DFT code", "caution": "Some of these results are doubtful; see the notes after them.", "values": {"formation energy": -0.559}, "minus_measured": {"formation energy": 0.219}, "volume_above_measured_percent": 33.3, "vCPU_hours": 0.14, "longest_run": "Our DFT code, revPBE relaxation (24 atoms, 24 k-points, 12 steps): 37 s on 4 vCPUs (AMD EPYC)", "notes_on_the_results": {"notes": ["Its layers, chains or molecules are all but unbound in this functional, so its volume probably depends on where the relaxation stopped."]}}, {"method": "RPBE", "program": "our DFT code", "caution": "Some of these results are doubtful; see the notes after them.", "values": {"formation energy": -0.559}, "minus_measured": {"formation energy": 0.219}, "volume_above_measured_percent": 37.5, "vCPU_hours": 0.15, "longest_run": "Our DFT code, RPBE relaxation (24 atoms, 24 k-points, 12 steps): 35 s on 4 vCPUs (AMD EPYC)", "notes_on_the_results": {"notes": ["Its layers, chains or molecules are all but unbound in this functional, so its volume probably depends on where the relaxation stopped."]}}], "GGAs with dispersion forces": [{"method": "BEEF-vdW", "program": "VASP 6.6.1", "values": {"formation energy": -0.654}, "minus_measured": {"formation energy": 0.124}, "volume_above_measured_percent": 15.2}, {"method": "optB86b-vdW", "program": "VASP 6.6.1", "values": {"formation energy": -0.762}, "minus_measured": {"formation energy": 0.016}, "volume_above_measured_percent": -0.2}, {"method": "optB88-vdW", "program": "VASP 6.6.1", "values": {"formation energy": -0.78}, "minus_measured": {"formation energy": -0.002}, "volume_above_measured_percent": 1.4}, {"method": "PBE+D3", "program": "our DFT code", "values": {"formation energy": -0.719}, "minus_measured": {"formation energy": 0.059}, "volume_above_measured_percent": 2.8, "vCPU_hours": 0.12, "longest_run": "Our DFT code, PBE+D3 relaxation (24 atoms, 24 k-points, 10 steps): 25 s on 4 vCPUs (AMD EPYC)"}, {"method": "rev-vdW-DF2", "program": "VASP 6.6.1", "values": {"formation energy": -0.749}, "minus_measured": {"formation energy": 0.029}, "volume_above_measured_percent": 0.6}, {"method": "revPBE+D3", "program": "our DFT code", "values": {"formation energy": -0.635}, "minus_measured": {"formation energy": 0.143}, "volume_above_measured_percent": 2.6, "vCPU_hours": 0.11, "longest_run": "Our DFT code, revPBE+D3 relaxation (24 atoms, 24 k-points, 10 steps): 25 s on 4 vCPUs (AMD EPYC)"}, {"method": "rVV10", "program": "VASP 6.6.1", "values": {"formation energy": -0.762}, "minus_measured": {"formation energy": 0.016}, "volume_above_measured_percent": 2.9}, {"method": "vdW-DF-cx", "program": "VASP 6.6.1", "values": {"formation energy": -0.728}, "minus_measured": {"formation energy": 0.05}, "volume_above_measured_percent": -1.0}, {"method": "vdW-DF2", "program": "VASP 6.6.1", "values": {"formation energy": -0.737}, "minus_measured": {"formation energy": 0.041}, "volume_above_measured_percent": 12.1}, {"method": "vdW-DF3-opt2", "program": "VASP 6.6.1", "values": {"formation energy": -0.779}, "minus_measured": {"formation energy": -0.001}, "volume_above_measured_percent": -1.1}, {"method": "BEEF-vdW, with its ensemble's spread", "program": "VASP 6.6.1", "relaxed_again_from": "r²SCAN+rVV10", "uncertainty_of_the_calculation": {"formation energy": 0.12}, "values": {"formation energy": -0.654}, "minus_measured": {"formation energy": 0.124}}], "meta-GGAs": [{"method": "LAK", "program": "VASP 6.6.1", "values": {"formation energy": -0.737}, "minus_measured": {"formation energy": 0.041}, "volume_above_measured_percent": 5.0}, {"method": "MS2", "program": "VASP 6.6.1", "values": {"formation energy": -0.712}, "minus_measured": {"formation energy": 0.066}, "volume_above_measured_percent": 2.0}, {"method": "revTPSS", "program": "VASP 6.6.1", "notes": ["In our tests this functional took one or more elements, which it isn't run on, to energies that seem too low by over 0.1 eV per atom. A compound could do the same."], "values": {"formation energy": -0.649}, "minus_measured": {"formation energy": 0.129}, "volume_above_measured_percent": 4.4}, {"method": "r²SCAN", "program": "our DFT code", "values": {"formation energy": -0.705, "cohesive energy": 3.44}, "minus_measured": {"formation energy": 0.073, "cohesive energy": 0.12}, "volume_above_measured_percent": 2.9, "vCPU_hours": 0.14, "longest_run": "Our DFT code, r²SCAN relaxation (24 atoms, 24 k-points, 7 steps): 26 s on 4 vCPUs (AMD EPYC)"}, {"method": "r²SCAN", "program": "VASP 6.6.1", "values": {"formation energy": -0.71, "cohesive energy": 3.42}, "minus_measured": {"formation energy": 0.068, "cohesive energy": 0.1}, "volume_above_measured_percent": 2.5}, {"method": "r²SCAN+D3", "program": "our DFT code", "values": {"formation energy": -0.731}, "minus_measured": {"formation energy": 0.047}, "volume_above_measured_percent": -0.6, "vCPU_hours": 0.15, "longest_run": "Our DFT code, r²SCAN+D3 relaxation (24 atoms, 24 k-points, 9 steps): 32 s on 4 vCPUs (AMD EPYC)"}, {"method": "r²SCAN+D4", "program": "our DFT code", "values": {"formation energy": -0.741}, "minus_measured": {"formation energy": 0.037}, "volume_above_measured_percent": -0.6, "vCPU_hours": 0.12, "longest_run": "Our DFT code, r²SCAN+D4 relaxation (24 atoms, 24 k-points, 9 steps): 27 s on 4 vCPUs (Intel Xeon 6975P-C)"}, {"method": "r²SCAN+rVV10", "program": "our DFT code", "values": {"formation energy": -0.753, "cohesive energy": 3.55}, "minus_measured": {"formation energy": 0.025, "cohesive energy": 0.23}, "volume_above_measured_percent": -1.8, "vCPU_hours": 0.19, "H100_GPU_hours": 0.00083, "longest_run": "Our DFT code, r²SCAN+rVV10 relaxation (24 atoms, 24 k-points, 10 steps): 58 s on 4 vCPUs (Intel Xeon Platinum 8259CL)"}, {"method": "SCAN", "program": "VASP 6.6.1", "values": {"formation energy": -0.76}, "minus_measured": {"formation energy": 0.018}, "volume_above_measured_percent": 1.1}], "hybrid functionals": [{"method": "B3LYP", "program": "our DFT code", "values": {"formation energy": -0.61}, "minus_measured": {"formation energy": 0.168}, "volume_above_measured_percent": 14.0, "vCPU_hours": 0.54, "longest_run": "Our DFT code, B3LYP relaxation (24 atoms, 8 k-points, 8 steps): 70 s on 16 vCPUs (Intel Xeon)"}, {"method": "HSE06", "program": "our DFT code", "values": {"formation energy": -0.62}, "minus_measured": {"formation energy": 0.158}, "volume_above_measured_percent": 6.3, "vCPU_hours": 0.45, "longest_run": "Our DFT code, HSE06 relaxation (24 atoms, 8 k-points, 7 steps): 42 s on 16 vCPUs (Intel Xeon)"}, {"method": "HSE06", "program": "VASP 6.6.1", "values": {"formation energy": -0.61}, "minus_measured": {"formation energy": 0.168}, "volume_above_measured_percent": 6.0}, {"method": "HSE06+D3", "program": "our DFT code", "values": {"formation energy": -0.661}, "minus_measured": {"formation energy": 0.117}, "volume_above_measured_percent": -2.5, "vCPU_hours": 0.48, "H100_GPU_hours": 0.00083, "longest_run": "Our DFT code, r²SCAN+rVV10 relaxation (24 atoms, 24 k-points, 10 steps): 58 s on 4 vCPUs (Intel Xeon Platinum 8259CL)"}, {"method": "HSEsol", "program": "our DFT code", "values": {"formation energy": -0.694}, "minus_measured": {"formation energy": 0.084}, "volume_above_measured_percent": -2.2, "vCPU_hours": 0.97, "longest_run": "Our DFT code, HSEsol relaxation (24 atoms, 8 k-points, 7 steps): 2.6 min on 16 vCPUs (AMD EPYC)"}, {"method": "PBE0", "program": "our DFT code", "values": {"formation energy": -0.623}, "minus_measured": {"formation energy": 0.155}, "volume_above_measured_percent": 5.8, "vCPU_hours": 0.53, "longest_run": "Our DFT code, PBE0 relaxation (24 atoms, 8 k-points, 7 steps): 60 s on 16 vCPUs (AMD EPYC)"}, {"method": "r²SCAN0", "program": "our DFT code", "values": {"formation energy": -0.642}, "minus_measured": {"formation energy": 0.136}, "volume_above_measured_percent": 0.1, "vCPU_hours": 0.57, "longest_run": "Our DFT code, r²SCAN0 relaxation (24 atoms, 8 k-points, 9 steps): 66 s on 16 vCPUs (AMD EPYC)"}, {"method": "r²SCANh", "program": "our DFT code", "values": {"formation energy": -0.678}, "minus_measured": {"formation energy": 0.1}, "volume_above_measured_percent": 1.8, "vCPU_hours": 0.64, "longest_run": "Our DFT code, r²SCANh relaxation (24 atoms, 8 k-points, 8 steps): 93 s on 16 vCPUs (Intel Xeon)"}], "the RPA": [{"method": "RPA", "program": "VASP 6.6.1", "structure_from": "r²SCAN+rVV10", "uncertainty_of_the_calculation": {"formation energy": 0.03, "cohesive energy": 0.05}, "notes": ["The RPA's orbitals, r²SCAN's and not PBEsol's, were chosen here partly because they matched measured energies and volumes slightly better, in tests that may have included this crystal."], "values": {"formation energy": -0.75, "cohesive energy": 3.18}, "minus_measured": {"formation energy": 0.03, "cohesive energy": -0.14}, "notes_on_the_results": {"notes": ["This run leaves out the correlation of the outer core of Se, which matters in bonds to O or F, and its stated errors have no allowance for that. In our one test, on a compound of Se(VI), VASP's RPA bound it 0.25 eV for each Se more strongly than a run that includes it, and Se(IV) wasn't tested."]}}], "quantum Monte Carlo and coupled clusters": [{"method": "diffusion Monte Carlo", "program": "QMCPACK 4.4.0; Quantum ESPRESSO 7.5", "structure_from": "r²SCAN+rVV10", "uncertainty_of_the_calculation": {"cohesive energy": 0.07}, "values": {"cohesive energy": 3.29}, "minus_measured": {"cohesive energy": -0.03}, "notes_on_the_results": {"notes": ["Spin–orbit coupling, which is left out, lowers the free atoms by about 0.04 eV per atom, by measured or calculated levels, so the cohesive energy of SeO₂ is too high by up to about that much, here and in a functional alike. In our tests this set-up bound five compounds with bonds of Se, Br, Te or I to O too weakly, by up to 0.14 eV per atom once spin–orbit coupling was allowed for, and bonds of these elements to F may be alike, so the cohesive energy of SeO₂ may be too low by as much."]}}]}, "without_a_value": [{"methods": ["AM05 in VASP"], "why": "It ran, and gave no value of this that we count. Its report says: Elemental O couldn't be calculated in AM05, so there is no formation energy."}, {"methods": ["r²SCAN in ABINIT"]}, {"methods": ["r²SCAN-L in VASP"], "why": "Our set-up doesn't run it."}, {"methods": ["OFR2 in VASP"], "why": "Our set-up doesn't run it."}, {"methods": ["AFQMC on cohesion"], "why": "Our set-up doesn't run it: Its cell has over 96 electrons to be walked, which is too many for the memory that a run is given here, in the larger basis that a cohesive energy needs."}]}